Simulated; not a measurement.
{"formula": "LiAlSi2O6", "space_group": "C2/c", "property": "formation and cohesive energy", "units": {"formation energy": "eV per atom", "cohesive energy": "eV per atom"}, "notes": ["A measured enthalpy of formation is usually for about 298 K, and from the elements in their standard states. It includes zero-point motion and the heat that the compound and its elements take up from 0 K, which a calculated formation energy leaves out.", "The measured volume is a single paper's, mostly at room temperature, and other papers' can differ from it by 1 or 2%.", "The starting structure is a measured one from the Crystallography Open Database, with 20 atoms in the primitive cell.", "A method without structure_from relaxed the crystal itself. Its time sums all of its runs on this crystal, with any search of magnetic orders. A method with structure_from starts from that ground state, whose runs its time leaves out, and so does one with relaxed_again_from, which then relaxes the crystal by its own method. Runs on elements and free atoms, which many crystals share, are mostly left out too. Machines differ, so like runs' times can differ severalfold. K-points are counted before symmetry."], "measured": [{"quantity": "enthalpy of formation", "value": -3.165, "conditions": "at 298 K, taken here to be of the form with space group C2/c", "source": "assessed by Robie and Hemingway, U.S. Geological Survey Bulletin 2131, 1995"}, {"quantity": "cohesive energy", "value": 6.15, "conditions": "as an enthalpy, which we made from the first enthalpy of formation above and the elements' measured enthalpies of atomisation at 298 K", "source": "for the elements, Cox et al., CODATA Key Values for Thermodynamics, 1989", "remark": "Vibrations, and the free atoms' spin–orbit coupling, usually put such a value below the cohesive energy that is calculated without them, most of all with light or with heavy elements."}], "calculated": {"the local density approximation": [{"method": "LDA", "program": "our DFT code", "notes": ["Its PAW files were made for PBE, and in tests two programs' LDA formation energies typically differed by 0.01 eV per atom, and by 0.02 in oxides."], "values": {"formation energy": -3.139}, "minus_measured": {"formation energy": 0.026}, "volume_above_measured_percent": -2.4, "vCPU_hours": 0.1, "longest_run": "Our DFT code, LDA relaxation (20 atoms, 48 k-points, 11 steps): 43 s on 4 vCPUs (Intel Xeon)"}], "GGAs": [{"method": "BLYP", "program": "our DFT code", "values": {"formation energy": -2.875}, "minus_measured": {"formation energy": 0.29}, "volume_above_measured_percent": 5.6, "vCPU_hours": 0.11, "longest_run": "Our DFT code, BLYP relaxation (20 atoms, 48 k-points, 11 steps): 48 s on 4 vCPUs (Intel Xeon)"}, {"method": "PBE", "program": "our DFT code", "values": {"formation energy": -2.758}, "minus_measured": {"formation energy": 0.407}, "volume_above_measured_percent": 3.5, "vCPU_hours": 0.12, "longest_run": "Our DFT code, PBE relaxation (20 atoms, 48 k-points, 9 steps): 37 s on 4 vCPUs (Intel Xeon)"}, {"method": "PBEsol", "program": "our DFT code", "values": {"formation energy": -2.853}, "minus_measured": {"formation energy": 0.312}, "volume_above_measured_percent": 0.7, "vCPU_hours": 0.091, "longest_run": "Our DFT code, PBEsol relaxation (20 atoms, 48 k-points, 8 steps): 34 s on 4 vCPUs (Intel Xeon)"}, {"method": "revPBE", "program": "our DFT code", "values": {"formation energy": -2.602}, "minus_measured": {"formation energy": 0.563}, "volume_above_measured_percent": 5.8, "vCPU_hours": 0.11, "longest_run": "Our DFT code, revPBE relaxation (20 atoms, 48 k-points, 8 steps): 36 s on 4 vCPUs (Intel Xeon)"}, {"method": "RPBE", "program": "our DFT code", "values": {"formation energy": -2.588}, "minus_measured": {"formation energy": 0.577}, "volume_above_measured_percent": 6.5, "vCPU_hours": 0.1, "longest_run": "Our DFT code, RPBE relaxation (20 atoms, 48 k-points, 9 steps): 42 s on 4 vCPUs (Intel Xeon)"}], "GGAs with dispersion forces": [{"method": "BEEF-vdW", "program": "VASP 6.6.1", "values": {"formation energy": -2.79}, "minus_measured": {"formation energy": 0.375}, "volume_above_measured_percent": 3.4}, {"method": "optB86b-vdW", "program": "VASP 6.6.1", "values": {"formation energy": -2.93}, "minus_measured": {"formation energy": 0.235}, "volume_above_measured_percent": 1.6}, {"method": "optB88-vdW", "program": "VASP 6.6.1", "values": {"formation energy": -3.005}, "minus_measured": {"formation energy": 0.16}, "volume_above_measured_percent": 1.9}, {"method": "PBE+D3", "program": "our DFT code", "values": {"formation energy": -2.834}, "minus_measured": {"formation energy": 0.331}, "volume_above_measured_percent": 1.0, "vCPU_hours": 0.11, "longest_run": "Our DFT code, PBE+D3 relaxation (20 atoms, 48 k-points, 10 steps): 42 s on 4 vCPUs (Intel Xeon)"}, {"method": "rev-vdW-DF2", "program": "VASP 6.6.1", "values": {"formation energy": -2.923}, "minus_measured": {"formation energy": 0.242}, "volume_above_measured_percent": 1.7}, {"method": "revPBE+D3", "program": "our DFT code", "values": {"formation energy": -2.752}, "minus_measured": {"formation energy": 0.413}, "volume_above_measured_percent": 0.6, "vCPU_hours": 0.096, "longest_run": "Our DFT code, revPBE+D3 relaxation (20 atoms, 48 k-points, 9 steps): 34 s on 4 vCPUs (Intel Xeon)"}, {"method": "rVV10", "program": "VASP 6.6.1", "values": {"formation energy": -2.917}, "minus_measured": {"formation energy": 0.248}, "volume_above_measured_percent": 3.2}, {"method": "vdW-DF-cx", "program": "VASP 6.6.1", "values": {"formation energy": -2.882}, "minus_measured": {"formation energy": 0.283}, "volume_above_measured_percent": 1.3}, {"method": "vdW-DF2", "program": "VASP 6.6.1", "values": {"formation energy": -3.004}, "minus_measured": {"formation energy": 0.161}, "volume_above_measured_percent": 5.8}, {"method": "vdW-DF3-opt2", "program": "VASP 6.6.1", "values": {"formation energy": -2.956}, "minus_measured": {"formation energy": 0.209}, "volume_above_measured_percent": 1.3}], "meta-GGAs": [{"method": "LAK", "program": "VASP 6.6.1", "values": {"formation energy": -3.019}, "minus_measured": {"formation energy": 0.146}, "volume_above_measured_percent": 0.7}, {"method": "MS2", "program": "VASP 6.6.1", "values": {"formation energy": -2.852}, "minus_measured": {"formation energy": 0.313}, "volume_above_measured_percent": -0.3}, {"method": "r²SCAN", "program": "our DFT code", "values": {"formation energy": -3.029, "cohesive energy": 6.18}, "minus_measured": {"formation energy": 0.136, "cohesive energy": 0.03}, "volume_above_measured_percent": 0.1, "vCPU_hours": 0.13, "longest_run": "Our DFT code, r²SCAN single point (20 atoms, 48 k-points, spin-polarised): 24 s on 4 vCPUs (Intel Xeon)"}, {"method": "r²SCAN", "program": "VASP 6.6.1", "values": {"formation energy": -3.032, "cohesive energy": 6.17}, "minus_measured": {"formation energy": 0.133, "cohesive energy": 0.02}, "volume_above_measured_percent": 0.0}, {"method": "r²SCAN+D3", "program": "our DFT code", "values": {"formation energy": -3.068}, "minus_measured": {"formation energy": 0.097}, "volume_above_measured_percent": -0.9, "vCPU_hours": 0.14, "longest_run": "Our DFT code, r²SCAN+D3 single point (20 atoms, 48 k-points, spin-polarised): 27 s on 4 vCPUs (Intel Xeon)"}, {"method": "r²SCAN+D4", "program": "our DFT code", "values": {"formation energy": -3.071}, "minus_measured": {"formation energy": 0.094}, "volume_above_measured_percent": -0.7, "vCPU_hours": 0.13, "longest_run": "Our DFT code, r²SCAN+D4 single point (20 atoms, 48 k-points, spin-polarised): 29 s on 4 vCPUs (Intel Xeon)"}, {"method": "r²SCAN+rVV10", "program": "our DFT code", "values": {"formation energy": -3.077, "cohesive energy": 6.29}, "minus_measured": {"formation energy": 0.088, "cohesive energy": 0.14}, "volume_above_measured_percent": -0.6, "vCPU_hours": 0.35, "longest_run": "Our DFT code, r²SCAN+rVV10 relaxation (20 atoms, 48 k-points, 9 steps): 34 s on 16 vCPUs (AMD EPYC)"}, {"method": "SCAN", "program": "VASP 6.6.1", "values": {"formation energy": -3.062}, "minus_measured": {"formation energy": 0.103}, "volume_above_measured_percent": -0.5}], "hybrid functionals": [{"method": "B3LYP", "program": "our DFT code", "values": {"formation energy": -3.038}, "minus_measured": {"formation energy": 0.127}, "volume_above_measured_percent": 2.2, "vCPU_hours": 0.91, "longest_run": "Our DFT code, B3LYP relaxation (20 atoms, 18 k-points, 8 steps): 2.4 min on 16 vCPUs (Intel Xeon)"}, {"method": "HSE06", "program": "our DFT code", "values": {"formation energy": -2.901}, "minus_measured": {"formation energy": 0.264}, "volume_above_measured_percent": 0.3, "vCPU_hours": 0.65, "longest_run": "Our DFT code, HSE06 relaxation (20 atoms, 18 k-points, 5 steps): 66 s on 16 vCPUs (AMD EPYC)"}, {"method": "HSE06+D3", "program": "our DFT code", "values": {"formation energy": -2.969}, "minus_measured": {"formation energy": 0.196}, "volume_above_measured_percent": -2.1, "vCPU_hours": 0.98, "longest_run": "Our DFT code, HSE06+D3 relaxation (20 atoms, 18 k-points, 9 steps): 1.9 min on 16 vCPUs (AMD EPYC)"}, {"method": "HSEsol", "program": "our DFT code", "values": {"formation energy": -2.99}, "minus_measured": {"formation energy": 0.175}, "volume_above_measured_percent": -1.6, "vCPU_hours": 0.65, "longest_run": "Our DFT code, HSEsol relaxation (20 atoms, 18 k-points, 5 steps): 86 s on 16 vCPUs (Intel Xeon)"}, {"method": "PBE0", "program": "our DFT code", "values": {"formation energy": -2.911}, "minus_measured": {"formation energy": 0.254}, "volume_above_measured_percent": 0.2, "vCPU_hours": 0.73, "longest_run": "Our DFT code, PBE0 relaxation (20 atoms, 18 k-points, 5 steps): 97 s on 16 vCPUs (Intel Xeon)"}, {"method": "r²SCAN0", "program": "our DFT code", "values": {"formation energy": -3.099}, "minus_measured": {"formation energy": 0.066}, "volume_above_measured_percent": -1.6, "vCPU_hours": 1.1, "longest_run": "Our DFT code, r²SCAN0 relaxation (20 atoms, 18 k-points, 6 steps): 3.2 min on 16 vCPUs (AMD EPYC)"}, {"method": "r²SCANh", "program": "our DFT code", "values": {"formation energy": -3.059}, "minus_measured": {"formation energy": 0.106}, "volume_above_measured_percent": -0.6, "vCPU_hours": 0.59, "longest_run": "Our DFT code, r²SCANh relaxation (20 atoms, 18 k-points, 4 steps): 66 s on 16 vCPUs (Intel Xeon)"}]}, "without_a_value": [{"methods": ["AM05 in VASP"], "why": "It ran, and gave no value of this that we count. Its report says: Elemental O couldn't be calculated in AM05, so there is no formation energy."}, {"methods": ["revTPSS in VASP"], "why": "Our set-up doesn't run it."}, {"methods": ["OFR2 in VASP"], "why": "Our set-up doesn't run it."}]}